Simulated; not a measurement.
{"formula": "TlCuSe2", "space_group": "I-42d", "property": "formation and cohesive energy", "units": {"formation energy": "eV per atom", "cohesive energy": "eV per atom"}, "notes": ["A measured enthalpy of formation is usually for about 298 K, and from the elements in their standard states. It includes zero-point motion and the heat that the compound and its elements take up from 0 K, which a calculated formation energy leaves out.", "The measured volume is a single paper's, mostly at room temperature, and other papers' can differ from it by 1 or 2%.", "The starting structure is a measured one from the Crystallography Open Database, with 8 atoms in the primitive cell.", "A method without structure_from relaxed the crystal itself. Its time sums all of its runs on this crystal, with any search of magnetic orders. A method with structure_from starts from that ground state, whose runs its time leaves out, and so does one with relaxed_again_from, which then relaxes the crystal by its own method. Runs on elements and free atoms, which many crystals share, are mostly left out too. Machines differ, so like runs' times can differ severalfold. K-points are counted before symmetry."], "measured": [{"quantity": "enthalpy of formation", "value": -0.254, "conditions": "at 298 K, by electromotive force measurements, taken here to be of the form with space group I-42d", "source": "quoted by Babanly et al., Kimya Problemleri, 2024"}, {"quantity": "cohesive energy", "value": 2.83, "conditions": "as an enthalpy, which we made from the first enthalpy of formation above and the elements' measured enthalpies of atomisation at 298 K", "source": "for the elements, Li, A Compendium of Geochemistry, 2000, Table I-2, mostly from the NBS tables of 1982; Cox et al., CODATA Key Values for Thermodynamics, 1989; Grønvold et al., The Actinide Chalcogenides, 1984, as quoted by Chandrasekharaiah and Margrave, J. Phys. Chem. Ref. Data 23, 499, 1994", "remark": "Vibrations, and the free atoms' spin–orbit coupling, usually put such a value below the cohesive energy that is calculated without them, most of all with light or with heavy elements."}], "calculated": {"the local density approximation": [{"method": "LDA", "program": "our DFT code", "notes": ["Its PAW files were made for PBE, and in tests two programs' LDA formation energies typically differed by 0.01 eV per atom, and by 0.02 in oxides."], "values": {"formation energy": -0.196}, "minus_measured": {"formation energy": 0.058}, "volume_above_measured_percent": -2.2, "vCPU_hours": 0.21, "longest_run": "Our DFT code, LDA single point with band energies (8 atoms, 245 k-points, bands at 105 k-points): 24 s on 4 vCPUs (AMD EPYC)"}], "GGAs": [{"method": "AM05", "program": "VASP 6.6.1", "values": {"formation energy": -0.213}, "minus_measured": {"formation energy": 0.041}, "volume_above_measured_percent": 2.4}, {"method": "BLYP", "program": "our DFT code", "values": {"formation energy": -0.272}, "minus_measured": {"formation energy": -0.018}, "volume_above_measured_percent": 16.0, "vCPU_hours": 0.22, "longest_run": "Our DFT code, BLYP single point with band energies (8 atoms, 200 k-points, bands at 112 k-points): 24 s on 4 vCPUs (AMD EPYC)"}, {"method": "PBE", "program": "VASP 6.6.1", "values": {"formation energy": -0.232}, "minus_measured": {"formation energy": 0.022}, "volume_above_measured_percent": 7.7}, {"method": "PBE", "program": "our DFT code", "values": {"formation energy": -0.232}, "minus_measured": {"formation energy": 0.022}, "volume_above_measured_percent": 7.6, "vCPU_hours": 0.22, "longest_run": "Our DFT code, PBE single point with band energies (8 atoms, 200 k-points, bands at 112 k-points): 22 s on 4 vCPUs (AMD EPYC)"}, {"method": "PBEsol", "program": "our DFT code", "values": {"formation energy": -0.204}, "minus_measured": {"formation energy": 0.05}, "volume_above_measured_percent": 1.2, "vCPU_hours": 0.26, "longest_run": "Our DFT code, PBEsol single point with band energies (8 atoms, 245 k-points, bands at 105 k-points): 37 s on 4 vCPUs (Intel Xeon)"}, {"method": "PBEsol", "program": "VASP 6.6.1", "values": {"formation energy": -0.203}, "minus_measured": {"formation energy": 0.051}, "volume_above_measured_percent": 1.4}, {"method": "revPBE", "program": "our DFT code", "values": {"formation energy": -0.208}, "minus_measured": {"formation energy": 0.046}, "volume_above_measured_percent": 11.1, "vCPU_hours": 0.2, "longest_run": "Our DFT code, revPBE single point with band energies (8 atoms, 200 k-points, bands at 112 k-points): 26 s on 4 vCPUs (AMD EPYC)"}, {"method": "RPBE", "program": "our DFT code", "values": {"formation energy": -0.204}, "minus_measured": {"formation energy": 0.05}, "volume_above_measured_percent": 12.5, "vCPU_hours": 0.21, "longest_run": "Our DFT code, RPBE single point with band energies (8 atoms, 200 k-points, bands at 112 k-points): 26 s on 4 vCPUs (AMD EPYC)"}], "GGAs with dispersion forces": [{"method": "BEEF-vdW", "program": "VASP 6.6.1", "values": {"formation energy": -0.21}, "minus_measured": {"formation energy": 0.044}, "volume_above_measured_percent": 11.2}, {"method": "optB86b-vdW", "program": "VASP 6.6.1", "values": {"formation energy": -0.184}, "minus_measured": {"formation energy": 0.07}, "volume_above_measured_percent": 4.8}, {"method": "optB88-vdW", "program": "VASP 6.6.1", "values": {"formation energy": -0.209}, "minus_measured": {"formation energy": 0.045}, "volume_above_measured_percent": 7.2}, {"method": "PBE+D3", "program": "our DFT code", "values": {"formation energy": -0.165}, "minus_measured": {"formation energy": 0.089}, "volume_above_measured_percent": 3.0, "vCPU_hours": 0.21, "longest_run": "Our DFT code, PBE+D3 single point with band energies (8 atoms, 245 k-points, bands at 105 k-points): 21 s on 4 vCPUs (AMD EPYC)"}, {"method": "rev-vdW-DF2", "program": "VASP 6.6.1", "values": {"formation energy": -0.193}, "minus_measured": {"formation energy": 0.061}, "volume_above_measured_percent": 5.4}, {"method": "revPBE+D3", "program": "our DFT code", "values": {"formation energy": -0.108}, "minus_measured": {"formation energy": 0.146}, "volume_above_measured_percent": 1.8, "vCPU_hours": 0.19, "longest_run": "Our DFT code, revPBE+D3 single point with band energies (8 atoms, 245 k-points, bands at 105 k-points): 21 s on 4 vCPUs (AMD EPYC)"}, {"method": "rVV10", "program": "VASP 6.6.1", "values": {"formation energy": -0.185}, "minus_measured": {"formation energy": 0.069}, "volume_above_measured_percent": 9.5}, {"method": "vdW-DF-cx", "program": "VASP 6.6.1", "values": {"formation energy": -0.168}, "minus_measured": {"formation energy": 0.086}, "volume_above_measured_percent": 3.0}, {"method": "vdW-DF2", "program": "VASP 6.6.1", "values": {"formation energy": -0.242}, "minus_measured": {"formation energy": 0.012}, "volume_above_measured_percent": 19.8}, {"method": "vdW-DF3-opt2", "program": "VASP 6.6.1", "values": {"formation energy": -0.188}, "minus_measured": {"formation energy": 0.066}, "volume_above_measured_percent": 4.7}], "meta-GGAs": [{"method": "LAK", "program": "VASP 6.6.1", "values": {"formation energy": -0.283}, "minus_measured": {"formation energy": -0.029}, "volume_above_measured_percent": 10.2}, {"method": "MS2", "program": "VASP 6.6.1", "values": {"formation energy": -0.163}, "minus_measured": {"formation energy": 0.091}, "volume_above_measured_percent": 2.4}, {"method": "OFR2", "program": "VASP 6.6.1", "notes": ["In our tests this functional took one or more elements, which it isn't run on, to energies that seem too low by over 0.1 eV per atom. A compound could do the same."], "values": {"formation energy": -0.258}, "minus_measured": {"formation energy": -0.004}, "volume_above_measured_percent": 1.3}, {"method": "revTPSS", "program": "VASP 6.6.1", "notes": ["In our tests this functional took one or more elements, which it isn't run on, to energies that seem too low by over 0.1 eV per atom. A compound could do the same."], "values": {"formation energy": -0.133}, "minus_measured": {"formation energy": 0.121}, "volume_above_measured_percent": 3.8}, {"method": "r²SCAN", "program": "our DFT code", "values": {"formation energy": -0.303, "cohesive energy": 3.06}, "minus_measured": {"formation energy": -0.049, "cohesive energy": 0.23}, "volume_above_measured_percent": 3.6, "vCPU_hours": 0.39, "longest_run": "Our DFT code, r²SCAN single point with density of states (8 atoms, 5×5×5 k-mesh, 10×10×10 k-mesh for the density of states): 53 s on 4 vCPUs (Intel Xeon)"}, {"method": "r²SCAN", "program": "VASP 6.6.1", "values": {"formation energy": -0.304, "cohesive energy": 3.06}, "minus_measured": {"formation energy": -0.05, "cohesive energy": 0.23}, "volume_above_measured_percent": 3.5}, {"method": "r²SCAN", "program": "ABINIT 10.8.3", "values": {"formation energy": -0.298}, "minus_measured": {"formation energy": -0.044}, "volume_above_measured_percent": 3.9}, {"method": "r²SCAN+D3", "program": "our DFT code", "values": {"formation energy": -0.276}, "minus_measured": {"formation energy": -0.022}, "volume_above_measured_percent": 1.8, "vCPU_hours": 0.22, "longest_run": "Our DFT code, r²SCAN+D3 single point with band energies (8 atoms, 245 k-points, bands at 105 k-points): 27 s on 4 vCPUs (AMD EPYC)"}, {"method": "r²SCAN+D4", "program": "our DFT code", "values": {"formation energy": -0.288}, "minus_measured": {"formation energy": -0.034}, "volume_above_measured_percent": 2.2, "vCPU_hours": 0.25, "longest_run": "Our DFT code, r²SCAN+D4 relaxation (8 atoms, 200 k-points, 4 steps): 31 s on 4 vCPUs (Intel Xeon)"}, {"method": "r²SCAN+rVV10", "program": "our DFT code", "values": {"formation energy": -0.28, "cohesive energy": 3.25}, "minus_measured": {"formation energy": -0.026, "cohesive energy": 0.42}, "volume_above_measured_percent": 1.8, "vCPU_hours": 0.58, "longest_run": "Our DFT code, r²SCAN+rVV10 single point with band energies (8 atoms, 245 k-points, bands at 336 k-points): 49 s on 16 vCPUs (Intel Xeon)"}, {"method": "r²SCAN-L", "program": "VASP 6.6.1", "notes": ["In our tests this functional took one or more elements, which it isn't run on, to energies that seem too low by over 0.1 eV per atom. A compound could do the same."], "values": {"formation energy": -0.269}, "minus_measured": {"formation energy": -0.015}, "volume_above_measured_percent": 5.7}, {"method": "SCAN", "program": "VASP 6.6.1", "values": {"formation energy": -0.235}, "minus_measured": {"formation energy": 0.019}, "volume_above_measured_percent": 2.6}, {"method": "r²SCAN+rVV10, corrected for spin–orbit coupling", "program": "our DFT code", "structure_from": "r²SCAN+rVV10", "spin_orbit_shift_from": {"formation energy": "r²SCAN+rVV10+SOC in our DFT code"}, "values": {"formation energy": -0.274}, "minus_measured": {"formation energy": -0.02}, "vCPU_hours": 0.64, "longest_run": "Our DFT code, r²SCAN+rVV10+SOC single point with density of states (8 atoms, 5×5×5 k-mesh, 10×10×10 k-mesh for the density of states): 2.2 min on 16 vCPUs (Intel Xeon)"}, {"method": "r²SCAN, corrected for spin–orbit coupling", "program": "our DFT code", "structure_from": "r²SCAN", "spin_orbit_shift_from": {"formation energy": "r²SCAN+SOC in our DFT code"}, "values": {"formation energy": -0.296}, "minus_measured": {"formation energy": -0.042}, "vCPU_hours": 0.4, "longest_run": "Our DFT code, r²SCAN+SOC single point with density of states (8 atoms, 5×5×5 k-mesh, 10×10×10 k-mesh for the density of states): 60 s on 16 vCPUs (AMD EPYC)"}], "hybrid functionals": [{"method": "B3LYP", "program": "our DFT code", "values": {"formation energy": -0.342}, "minus_measured": {"formation energy": -0.088}, "volume_above_measured_percent": 10.2, "vCPU_hours": 3.9, "longest_run": "Our DFT code, B3LYP single point (8 atoms, 75 k-points): 3.1 min on 16 vCPUs (Intel Xeon)"}, {"method": "HSE06", "program": "our DFT code", "values": {"formation energy": -0.327}, "minus_measured": {"formation energy": -0.073}, "volume_above_measured_percent": 3.9, "vCPU_hours": 3.9, "longest_run": "Our DFT code, HSE06 single point (8 atoms, 75 k-points): 5.0 min on 16 vCPUs (Intel Xeon)"}, {"method": "HSE06+D3", "program": "our DFT code", "values": {"formation energy": -0.272}, "minus_measured": {"formation energy": -0.018}, "volume_above_measured_percent": -1.2, "vCPU_hours": 3.8, "longest_run": "Our DFT code, HSE06+D3 relaxation (8 atoms, 75 k-points, 5 steps): 7.3 min on 16 vCPUs (Intel Xeon)"}, {"method": "HSEsol", "program": "our DFT code", "values": {"formation energy": -0.327}, "minus_measured": {"formation energy": -0.073}, "volume_above_measured_percent": -0.2, "vCPU_hours": 3.6, "longest_run": "Our DFT code, HSEsol relaxation (8 atoms, 75 k-points, 5 steps): 4.1 min on 16 vCPUs (Intel Xeon)"}, {"method": "PBE0", "program": "our DFT code", "values": {"formation energy": -0.336}, "minus_measured": {"formation energy": -0.082}, "volume_above_measured_percent": 3.5, "vCPU_hours": 5.4, "longest_run": "Our DFT code, PBE0 relaxation (8 atoms, 75 k-points, 5 steps): 5.1 min on 16 vCPUs (AMD EPYC)"}, {"method": "r²SCAN0", "program": "our DFT code", "values": {"formation energy": -0.396}, "minus_measured": {"formation energy": -0.142}, "volume_above_measured_percent": 1.8, "vCPU_hours": 4.3, "longest_run": "Our DFT code, r²SCAN0 single point (8 atoms, 75 k-points, spin-polarised): 7.0 min on 16 vCPUs (Intel Xeon)"}, {"method": "r²SCANh", "program": "our DFT code", "values": {"formation energy": -0.336}, "minus_measured": {"formation energy": -0.082}, "volume_above_measured_percent": 2.6, "vCPU_hours": 5.1, "longest_run": "Our DFT code, r²SCANh relaxation (8 atoms, 75 k-points, 4 steps): 7.4 min on 16 vCPUs (Intel Xeon)"}, {"method": "HSE06, corrected for spin–orbit coupling", "program": "our DFT code", "structure_from": "HSE06", "spin_orbit_shift_from": {"formation energy": "r²SCAN+SOC in our DFT code"}, "values": {"formation energy": -0.323}, "minus_measured": {"formation energy": -0.069}, "vCPU_hours": 0.44, "longest_run": "Our DFT code, r²SCAN+SOC single point with density of states (8 atoms, 5×5×5 k-mesh, 10×10×10 k-mesh for the density of states): 66 s on 16 vCPUs (AMD EPYC)"}]}}